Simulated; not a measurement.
{"formula": "MnCO3", "space_group": "R-3c", "property": "cell", "units": {"volume": "Å³ per atom", "a": "Å", "c": "Å"}, "notes": ["The measured volume is a single paper's, mostly at room temperature, and other papers' can differ from it by 1 or 2%.", "A calculated cell leaves out zero-point and thermal expansion, unless its method names them.", "The starting structure is a measured one from the Crystallography Open Database, with 10 atoms in the primitive cell.", "The ground states with a U are in r²SCAN+U (U = 1.7 eV on Mn) and PBE+U (U = 3.9 eV on Mn).", "Each ground state has the lowest of a few collinear magnetic orders, which needn't be the real crystal's.", "A method without structure_from relaxed the crystal itself. Its time sums all of its runs on this crystal, with any search of magnetic orders. A method with structure_from starts from that ground state, whose runs its time leaves out, and so does one with relaxed_again_from, which then relaxes the crystal by its own method. Runs on elements and free atoms, which many crystals share, are mostly left out too. Machines differ, so like runs' times can differ severalfold. K-points are counted before symmetry."], "caution": "Some of these results are doubtful; see the notes after them.", "measured": [{"quantity": "volume", "value": 10.29, "conditions": "at an unlisted temperature", "source": "Maslen et al., Acta Crystallographica B, 1995; COD 2101387"}, {"quantity": "a", "value": 4.773, "conditions": "at an unlisted temperature", "source": "Maslen et al., Acta Crystallographica B, 1995; COD 2101387"}, {"quantity": "c", "value": 15.642, "conditions": "at an unlisted temperature", "source": "Maslen et al., Acta Crystallographica B, 1995; COD 2101387"}], "calculated": {"learned potentials": [{"method": "PET-OMATPES (a learned potential that was trained on r²SCAN), at its own relaxed structure and not DFT's", "program": "UPET 0.3.1; MACE 0.3.16; ASE 3.30", "calculation": "a look by learned potentials", "values": {"volume": 10.22}, "minus_measured": {"volume": -0.07}, "vCPU_hours": 0.89, "longest_run": "The learned potentials MACE-MPA-0, PET-MAD, PET-OMat and PET-OMATPES, relaxation in each (80 atoms): 2.6 min on 4 vCPUs (AMD EPYC)"}], "the local density approximation": [{"method": "LDA", "program": "our DFT code", "values": {"volume": 9.48, "a": 4.683, "c": 14.969}, "minus_measured": {"volume": -0.81, "a": -0.09, "c": -0.673}, "volume_above_measured_percent": -7.9, "magnetic_order": "antiferromagnetic", "vCPU_hours": 0.27, "longest_run": "Our DFT code, LDA relaxation (10 atoms, 108 k-points, spin-polarised, 5 steps): 30 s on 4 vCPUs (Intel Xeon)"}], "GGAs": [{"method": "AM05", "program": "VASP 6.6.1", "values": {"volume": 10.15, "a": 4.756, "c": 15.541}, "minus_measured": {"volume": -0.14, "a": -0.017, "c": -0.101}, "volume_above_measured_percent": -1.4, "magnetic_order": "antiferromagnetic"}, {"method": "BLYP", "program": "our DFT code", "values": {"volume": 10.9, "a": 4.849, "c": 16.058}, "minus_measured": {"volume": 0.61, "a": 0.076, "c": 0.416}, "volume_above_measured_percent": 6.0, "magnetic_order": "antiferromagnetic", "vCPU_hours": 0.22, "longest_run": "Our DFT code, BLYP single point (10 atoms, 432 k-points, spin-polarised): 24 s on 4 vCPUs (Intel Xeon)"}, {"method": "PBE", "program": "VASP 6.6.1", "values": {"volume": 10.59, "a": 4.811, "c": 15.856}, "minus_measured": {"volume": 0.3, "a": 0.038, "c": 0.214}, "volume_above_measured_percent": 3.0, "magnetic_order": "antiferromagnetic"}, {"method": "PBE", "program": "our DFT code", "values": {"volume": 10.58, "a": 4.81, "c": 15.847}, "minus_measured": {"volume": 0.29, "a": 0.037, "c": 0.205}, "volume_above_measured_percent": 2.9, "magnetic_order": "antiferromagnetic", "vCPU_hours": 0.21, "longest_run": "Our DFT code, PBE relaxation (10 atoms, 108 k-points, spin-polarised, 5 steps): 27 s on 4 vCPUs (Intel Xeon)"}, {"method": "PBEsol", "program": "our DFT code", "values": {"volume": 9.99, "a": 4.743, "c": 15.385}, "minus_measured": {"volume": -0.3, "a": -0.03, "c": -0.257}, "volume_above_measured_percent": -2.9, "magnetic_order": "antiferromagnetic", "vCPU_hours": 0.21, "longest_run": "Our DFT code, PBEsol relaxation (10 atoms, 108 k-points, spin-polarised, 5 steps): 27 s on 4 vCPUs (Intel Xeon)"}, {"method": "PBEsol", "program": "VASP 6.6.1", "values": {"volume": 10.0, "a": 4.745, "c": 15.394}, "minus_measured": {"volume": -0.29, "a": -0.028, "c": -0.248}, "volume_above_measured_percent": -2.7, "magnetic_order": "antiferromagnetic"}, {"method": "revPBE", "program": "our DFT code", "values": {"volume": 10.96, "a": 4.848, "c": 16.151}, "minus_measured": {"volume": 0.67, "a": 0.075, "c": 0.509}, "volume_above_measured_percent": 6.5, "magnetic_order": "antiferromagnetic", "vCPU_hours": 0.24, "longest_run": "Our DFT code, revPBE relaxation (10 atoms, 108 k-points, spin-polarised, 5 steps): 32 s on 4 vCPUs (Intel Xeon)"}, {"method": "RPBE", "program": "our DFT code", "values": {"volume": 11.08, "a": 4.861, "c": 16.245}, "minus_measured": {"volume": 0.79, "a": 0.088, "c": 0.603}, "volume_above_measured_percent": 7.7, "magnetic_order": "antiferromagnetic", "vCPU_hours": 0.24, "longest_run": "Our DFT code, RPBE single point with band energies (10 atoms, 432 k-points, bands at 51 k-points, spin-polarised): 33 s on 4 vCPUs (Intel Xeon)"}, {"method": "PBEsol, at 300 K with vibrations, on the crystal relaxed again in that", "program": "Our DFT code; the learned potential PET-OMat", "relaxed_again_from": "r²SCAN+U", "calculation": "quasi-harmonic phonons", "magnetic_order_of_its_ground_state": "antiferromagnetic", "notes": ["Learned potentials only chose its wavevectors and screened its stability."], "values": {"volume": 10.14}, "details": {"volume": "and 9.99 without them"}, "minus_measured": {"volume": -0.15}, "vCPU_hours": 2.0, "longest_run": "Our DFT code, PBEsol single point (20 atoms, 128 k-points, spin-polarised): 37 s on 16 vCPUs (Intel Xeon)"}], "GGAs with dispersion forces": [{"method": "BEEF-vdW", "program": "VASP 6.6.1", "values": {"volume": 10.82, "a": 4.838, "c": 16.014}, "minus_measured": {"volume": 0.53, "a": 0.065, "c": 0.372}, "volume_above_measured_percent": 5.2, "magnetic_order": "antiferromagnetic"}, {"method": "optB86b-vdW", "program": "VASP 6.6.1", "values": {"volume": 10.18, "a": 4.776, "c": 15.46}, "minus_measured": {"volume": -0.11, "a": 0.003, "c": -0.182}, "volume_above_measured_percent": -1.1, "magnetic_order": "antiferromagnetic"}, {"method": "optB88-vdW", "program": "VASP 6.6.1", "values": {"volume": 10.25, "a": 4.785, "c": 15.509}, "minus_measured": {"volume": -0.04, "a": 0.012, "c": -0.133}, "volume_above_measured_percent": -0.3, "magnetic_order": "antiferromagnetic"}, {"method": "PBE+D3", "program": "our DFT code", "caution": "Some of these results are doubtful; see the notes after them.", "values": {"volume": 10.24, "a": 4.778, "c": 15.53}, "minus_measured": {"volume": -0.05, "a": 0.005, "c": -0.112}, "volume_above_measured_percent": -0.5, "magnetic_order": "antiferromagnetic", "vCPU_hours": 0.18, "longest_run": "Our DFT code, PBE+D3 relaxation (10 atoms, 108 k-points, spin-polarised, 4 steps): 21 s on 4 vCPUs (Intel Xeon)"}, {"method": "rev-vdW-DF2", "program": "VASP 6.6.1", "values": {"volume": 10.2, "a": 4.778, "c": 15.475}, "minus_measured": {"volume": -0.09, "a": 0.005, "c": -0.167}, "volume_above_measured_percent": -0.9, "magnetic_order": "antiferromagnetic"}, {"method": "revPBE+D3", "program": "our DFT code", "caution": "Some of these results are doubtful; see the notes after them.", "values": {"volume": 10.38, "a": 4.805, "c": 15.576}, "minus_measured": {"volume": 0.09, "a": 0.032, "c": -0.066}, "volume_above_measured_percent": 0.9, "magnetic_order": "antiferromagnetic", "vCPU_hours": 0.19, "longest_run": "Our DFT code, revPBE+D3 single point with band energies (10 atoms, 432 k-points, bands at 51 k-points, spin-polarised): 23 s on 4 vCPUs (Intel Xeon)"}, {"method": "rVV10", "program": "VASP 6.6.1", "values": {"volume": 10.37, "a": 4.803, "c": 15.565}, "minus_measured": {"volume": 0.08, "a": 0.03, "c": -0.077}, "volume_above_measured_percent": 0.8, "magnetic_order": "antiferromagnetic"}, {"method": "vdW-DF-cx", "program": "VASP 6.6.1", "values": {"volume": 10.12, "a": 4.767, "c": 15.417}, "minus_measured": {"volume": -0.17, "a": -0.006, "c": -0.225}, "volume_above_measured_percent": -1.7, "magnetic_order": "antiferromagnetic"}, {"method": "vdW-DF2", "program": "VASP 6.6.1", "values": {"volume": 10.91, "a": 4.866, "c": 15.954}, "minus_measured": {"volume": 0.62, "a": 0.093, "c": 0.312}, "volume_above_measured_percent": 6.0, "magnetic_order": "antiferromagnetic"}, {"method": "vdW-DF3-opt2", "program": "VASP 6.6.1", "values": {"volume": 10.13, "a": 4.77, "c": 15.417}, "minus_measured": {"volume": -0.16, "a": -0.003, "c": -0.225}, "volume_above_measured_percent": -1.5, "magnetic_order": "antiferromagnetic"}], "meta-GGAs": [{"method": "LAK", "program": "VASP 6.6.1", "values": {"volume": 10.42, "a": 4.796, "c": 15.697}, "minus_measured": {"volume": 0.13, "a": 0.023, "c": 0.055}, "volume_above_measured_percent": 1.3, "magnetic_order": "antiferromagnetic"}, {"method": "MS2", "program": "VASP 6.6.1", "values": {"volume": 10.25, "a": 4.768, "c": 15.616}, "minus_measured": {"volume": -0.04, "a": -0.005, "c": -0.026}, "volume_above_measured_percent": -0.4, "magnetic_order": "antiferromagnetic"}, {"method": "revTPSS", "program": "VASP 6.6.1", "values": {"volume": 10.33, "a": 4.786, "c": 15.63}, "minus_measured": {"volume": 0.04, "a": 0.013, "c": -0.012}, "volume_above_measured_percent": 0.5, "magnetic_order": "antiferromagnetic"}, {"method": "r²SCAN", "program": "our DFT code", "values": {"volume": 10.24, "a": 4.772, "c": 15.58}, "minus_measured": {"volume": -0.05, "a": -0.001, "c": -0.062}, "volume_above_measured_percent": -0.4, "magnetic_order": "antiferromagnetic", "vCPU_hours": 0.32, "longest_run": "Our DFT code, r²SCAN relaxation (10 atoms, 108 k-points, spin-polarised, 5 steps): 27 s on 4 vCPUs (AMD EPYC)"}, {"method": "r²SCAN", "program": "VASP 6.6.1", "values": {"volume": 10.24, "a": 4.77, "c": 15.587}, "minus_measured": {"volume": -0.05, "a": -0.003, "c": -0.055}, "volume_above_measured_percent": -0.5, "magnetic_order": "antiferromagnetic"}, {"method": "r²SCAN", "program": "ABINIT 10.8.3", "values": {"volume": 10.24, "a": 4.768, "c": 15.593}, "minus_measured": {"volume": -0.05, "a": -0.005, "c": -0.049}, "volume_above_measured_percent": -0.5, "magnetic_order": "antiferromagnetic"}, {"method": "r²SCAN+D3", "program": "our DFT code", "caution": "Some of these results are doubtful; see the notes after them.", "values": {"volume": 10.13, "a": 4.763, "c": 15.475}, "minus_measured": {"volume": -0.16, "a": -0.01, "c": -0.167}, "volume_above_measured_percent": -1.5, "magnetic_order": "antiferromagnetic", "vCPU_hours": 0.32, "longest_run": "Our DFT code, r²SCAN+D3 relaxation (10 atoms, 108 k-points, spin-polarised, 5 steps): 59 s on 4 vCPUs (Intel Xeon)"}, {"method": "r²SCAN+D4", "program": "our DFT code", "values": {"volume": 10.15, "a": 4.763, "c": 15.492}, "minus_measured": {"volume": -0.14, "a": -0.01, "c": -0.15}, "volume_above_measured_percent": -1.4, "magnetic_order": "antiferromagnetic", "vCPU_hours": 0.29, "longest_run": "Our DFT code, r²SCAN+D4 relaxation (10 atoms, 108 k-points, spin-polarised, 5 steps): 60 s on 4 vCPUs (Intel Xeon)"}, {"method": "r²SCAN+rVV10", "program": "our DFT code", "values": {"volume": 10.11, "a": 4.762, "c": 15.438}, "minus_measured": {"volume": -0.18, "a": -0.011, "c": -0.204}, "volume_above_measured_percent": -1.7, "magnetic_order": "antiferromagnetic", "vCPU_hours": 0.44, "longest_run": "Our DFT code, r²SCAN+rVV10 single point (10 atoms, 432 k-points, spin-polarised): 30 s on 4 vCPUs (AMD EPYC)"}, {"method": "SCAN", "program": "VASP 6.6.1", "values": {"volume": 10.13, "a": 4.759, "c": 15.5}, "minus_measured": {"volume": -0.16, "a": -0.014, "c": -0.142}, "volume_above_measured_percent": -1.5, "magnetic_order": "antiferromagnetic"}], "functionals with a Hubbard U": [{"method": "PBE+U", "program": "our DFT code", "values": {"volume": 10.84, "a": 4.847, "c": 15.974}, "minus_measured": {"volume": 0.55, "a": 0.074, "c": 0.332}, "volume_above_measured_percent": 5.3, "magnetic_order": "antiferromagnetic", "vCPU_hours": 0.24, "longest_run": "Our DFT code, PBE+U relaxation (10 atoms, 108 k-points, spin-polarised, 5 steps): 36 s on 4 vCPUs (Intel Xeon)"}, {"method": "r²SCAN+U", "program": "our DFT code", "values": {"volume": 10.34, "a": 4.788, "c": 15.629}, "minus_measured": {"volume": 0.05, "a": 0.015, "c": -0.013}, "volume_above_measured_percent": 0.5, "magnetic_order": "antiferromagnetic", "vCPU_hours": 0.37, "longest_run": "Our DFT code, r²SCAN+U relaxation (10 atoms, 108 k-points, spin-polarised, 4 steps): 40 s on 4 vCPUs (AMD EPYC)"}, {"method": "r²SCAN+U, at 300 K with vibrations", "program": "Our DFT code; the learned potential PET-OMat", "structure_from": "r²SCAN+U", "calculation": "quasi-harmonic phonons", "magnetic_order_of_its_ground_state": "antiferromagnetic", "notes": ["Learned potentials only chose its wavevectors and screened its stability."], "values": {"volume": 10.48}, "details": {"volume": "and 10.34 without them"}, "minus_measured": {"volume": 0.19}, "vCPU_hours": 2.5, "longest_run": "Our DFT code, r²SCAN+U single point (10 atoms, 245 k-points, spin-polarised): 45 s on 4 vCPUs (Intel Xeon)"}], "hybrid functionals": [{"method": "B3LYP", "program": "our DFT code", "values": {"volume": 10.59, "a": 4.807, "c": 15.878}, "minus_measured": {"volume": 0.3, "a": 0.034, "c": 0.236}, "volume_above_measured_percent": 2.9, "magnetic_order": "antiferromagnetic", "vCPU_hours": 1.8, "longest_run": "Our DFT code, B3LYP relaxation (10 atoms, 36 k-points, spin-polarised, 4 steps): 94 s on 16 vCPUs (Intel Xeon)"}, {"method": "HSE06", "program": "our DFT code", "values": {"volume": 10.37, "a": 4.775, "c": 15.747}, "minus_measured": {"volume": 0.08, "a": 0.002, "c": 0.105}, "volume_above_measured_percent": 0.8, "magnetic_order": "antiferromagnetic", "vCPU_hours": 1.5, "longest_run": "Our DFT code, HSE06 relaxation (10 atoms, 36 k-points, spin-polarised, 4 steps): 69 s on 16 vCPUs (AMD EPYC)"}, {"method": "HSE06+D3", "program": "our DFT code", "caution": "Some of these results are doubtful; see the notes after them.", "values": {"volume": 10.12, "a": 4.754, "c": 15.512}, "minus_measured": {"volume": -0.17, "a": -0.019, "c": -0.13}, "volume_above_measured_percent": -1.6, "magnetic_order": "antiferromagnetic", "vCPU_hours": 1.8, "longest_run": "Our DFT code, HSE06 single point with band energies (10 atoms, 4×4×4 k-mesh, bands at 3 k-points, spin-polarised): 73 s on 16 vCPUs (Intel Xeon)"}, {"method": "HSEsol", "program": "our DFT code", "values": {"volume": 10.02, "a": 4.738, "c": 15.453}, "minus_measured": {"volume": -0.27, "a": -0.035, "c": -0.189}, "volume_above_measured_percent": -2.6, "magnetic_order": "antiferromagnetic", "vCPU_hours": 1.5, "longest_run": "Our DFT code, HSEsol relaxation (10 atoms, 36 k-points, spin-polarised, 4 steps): 72 s on 16 vCPUs (Intel Xeon)"}, {"method": "PBE0", "program": "our DFT code", "values": {"volume": 10.35, "a": 4.775, "c": 15.732}, "minus_measured": {"volume": 0.06, "a": 0.002, "c": 0.09}, "volume_above_measured_percent": 0.7, "magnetic_order": "antiferromagnetic", "vCPU_hours": 1.4, "longest_run": "Our DFT code, PBE0 relaxation (10 atoms, 36 k-points, spin-polarised, 4 steps): 61 s on 16 vCPUs (Intel Xeon)"}, {"method": "r²SCAN0", "program": "our DFT code", "values": {"volume": 10.16, "a": 4.754, "c": 15.572}, "minus_measured": {"volume": -0.13, "a": -0.019, "c": -0.07}, "volume_above_measured_percent": -1.2, "magnetic_order": "antiferromagnetic", "vCPU_hours": 1.9, "longest_run": "Our DFT code, r²SCAN0 single point with band energies (10 atoms, 4×4×4 k-mesh, bands at 3 k-points, spin-polarised): 73 s on 16 vCPUs (Intel Xeon)"}, {"method": "r²SCANh", "program": "our DFT code", "values": {"volume": 10.19, "a": 4.762, "c": 15.564}, "minus_measured": {"volume": -0.1, "a": -0.011, "c": -0.078}, "volume_above_measured_percent": -0.9, "magnetic_order": "antiferromagnetic", "vCPU_hours": 1.4, "longest_run": "Our DFT code, r²SCANh relaxation (10 atoms, 36 k-points, spin-polarised, 4 steps): 59 s on 16 vCPUs (Intel Xeon)"}]}, "without_a_value": [{"methods": ["r²SCAN-L in VASP"], "why": "Our set-up doesn't run it."}, {"methods": ["OFR2 in VASP"], "why": "Our set-up doesn't run it."}, {"methods": ["AFQMC on the volume"], "why": "Our set-up doesn't run it: As it's set up here, AFQMC walks closed shells at one k-point, so it takes only an insulator without moments, and this crystal isn't one."}], "notes_on_the_results": {"notes_on_several_methods": [{"methods": ["PBE+D3", "revPBE+D3", "r²SCAN+D3", "HSE06+D3"], "note": "D3's coefficients change steeply with this crystal's size, which may have given it a false cell, energy, modulus or magnetic order."}]}}